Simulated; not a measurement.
{"formula": "CuInSe2", "space_group": "I-42d", "property": "cell", "units": {"volume": "Å³ per atom", "a": "Å", "c": "Å"}, "notes": ["The measured volume is a single paper's, mostly at room temperature, and other papers' can differ from it by 1 or 2%.", "A calculated cell leaves out zero-point and thermal expansion, unless its method names them.", "The starting structure is a measured one from the Crystallography Open Database, with 8 atoms in the primitive cell.", "A method without structure_from relaxed the crystal itself. Its time sums all of its runs on this crystal, with any search of magnetic orders. A method with structure_from starts from that ground state, whose runs its time leaves out, and so does one with relaxed_again_from, which then relaxes the crystal by its own method. Runs on elements and free atoms, which many crystals share, are mostly left out too. Machines differ, so like runs' times can differ severalfold. K-points are counted before symmetry."], "measured": [{"quantity": "volume", "value": 24.3, "conditions": "at 293 K", "source": "Souilah et al., Journal of Solid State Chemistry, 2010; COD 1563481"}, {"quantity": "a", "value": 5.784, "conditions": "at 293 K", "source": "Souilah et al., Journal of Solid State Chemistry, 2010; COD 1563481"}, {"quantity": "c", "value": 11.621, "conditions": "at 293 K", "source": "Souilah et al., Journal of Solid State Chemistry, 2010; COD 1563481"}], "calculated": {"the local density approximation": [{"method": "LDA", "program": "our DFT code", "values": {"volume": 23.29, "a": 5.701, "c": 11.466}, "minus_measured": {"volume": -1.01, "a": -0.083, "c": -0.155}, "volume_above_measured_percent": -4.2, "vCPU_hours": 0.4, "longest_run": "Our DFT code, LDA relaxation (8 atoms, 200 k-points, 5 steps): 1.7 min on 4 vCPUs (Intel Xeon)"}], "GGAs": [{"method": "AM05", "program": "VASP 6.6.1", "values": {"volume": 24.29, "a": 5.782, "c": 11.624}, "minus_measured": {"volume": -0.01, "a": -0.002, "c": 0.003}, "volume_above_measured_percent": 0.0}, {"method": "BLYP", "program": "our DFT code", "values": {"volume": 27.16, "a": 6, "c": 12.07}, "minus_measured": {"volume": 2.86, "a": 0.216, "c": 0.449}, "volume_above_measured_percent": 11.8, "vCPU_hours": 0.6, "longest_run": "Our DFT code, BLYP relaxation (8 atoms, 200 k-points, 6 steps): 2.6 min on 4 vCPUs (Intel Xeon)"}, {"method": "PBE", "program": "VASP 6.6.1", "values": {"volume": 25.45, "a": 5.87, "c": 11.815}, "minus_measured": {"volume": 1.15, "a": 0.086, "c": 0.194}, "volume_above_measured_percent": 4.7}, {"method": "PBE", "program": "our DFT code", "values": {"volume": 25.42, "a": 5.867, "c": 11.812}, "minus_measured": {"volume": 1.12, "a": 0.083, "c": 0.191}, "volume_above_measured_percent": 4.6, "vCPU_hours": 0.48, "longest_run": "Our DFT code, PBE single point with band energies (8 atoms, 245 k-points, bands at 105 k-points): 70 s on 4 vCPUs (Intel Xeon)"}, {"method": "PBEsol", "program": "our DFT code", "values": {"volume": 24.07, "a": 5.763, "c": 11.596}, "minus_measured": {"volume": -0.23, "a": -0.021, "c": -0.025}, "volume_above_measured_percent": -0.9, "vCPU_hours": 0.32, "longest_run": "Our DFT code, PBEsol single point (8 atoms, 200 k-points, spin-polarised, light settings): 74 s on 4 vCPUs (Intel Xeon)"}, {"method": "PBEsol", "program": "VASP 6.6.1", "values": {"volume": 24.1, "a": 5.766, "c": 11.599}, "minus_measured": {"volume": -0.2, "a": -0.018, "c": -0.022}, "volume_above_measured_percent": -0.8}, {"method": "revPBE", "program": "our DFT code", "values": {"volume": 26.15, "a": 5.924, "c": 11.921}, "minus_measured": {"volume": 1.85, "a": 0.14, "c": 0.3}, "volume_above_measured_percent": 7.6, "vCPU_hours": 0.35, "longest_run": "Our DFT code, revPBE single point (8 atoms, 147 k-points, spin-polarised, light settings): 56 s on 4 vCPUs (Intel Xeon)"}, {"method": "RPBE", "program": "our DFT code", "values": {"volume": 26.44, "a": 5.946, "c": 11.964}, "minus_measured": {"volume": 2.14, "a": 0.162, "c": 0.343}, "volume_above_measured_percent": 8.8, "vCPU_hours": 0.4, "longest_run": "Our DFT code, RPBE relaxation (8 atoms, 200 k-points, 6 steps): 2.3 min on 4 vCPUs (Intel Xeon)"}], "GGAs with dispersion forces": [{"method": "BEEF-vdW", "program": "VASP 6.6.1", "values": {"volume": 26.16, "a": 5.925, "c": 11.923}, "minus_measured": {"volume": 1.86, "a": 0.141, "c": 0.302}, "volume_above_measured_percent": 7.7}, {"method": "optB86b-vdW", "program": "VASP 6.6.1", "values": {"volume": 24.86, "a": 5.824, "c": 11.726}, "minus_measured": {"volume": 0.56, "a": 0.04, "c": 0.105}, "volume_above_measured_percent": 2.3}, {"method": "optB88-vdW", "program": "VASP 6.6.1", "values": {"volume": 25.36, "a": 5.862, "c": 11.804}, "minus_measured": {"volume": 1.06, "a": 0.078, "c": 0.183}, "volume_above_measured_percent": 4.3}, {"method": "PBE+D3", "program": "our DFT code", "values": {"volume": 24.4, "a": 5.788, "c": 11.652}, "minus_measured": {"volume": 0.1, "a": 0.004, "c": 0.031}, "volume_above_measured_percent": 0.4, "vCPU_hours": 0.47, "longest_run": "Our DFT code, PBE+D3 single point with band energies (8 atoms, 245 k-points, bands at 105 k-points): 72 s on 4 vCPUs (Intel Xeon)"}, {"method": "rev-vdW-DF2", "program": "VASP 6.6.1", "values": {"volume": 24.97, "a": 5.832, "c": 11.743}, "minus_measured": {"volume": 0.67, "a": 0.048, "c": 0.122}, "volume_above_measured_percent": 2.7}, {"method": "revPBE+D3", "program": "our DFT code", "values": {"volume": 24.08, "a": 5.764, "c": 11.597}, "minus_measured": {"volume": -0.22, "a": -0.02, "c": -0.024}, "volume_above_measured_percent": -0.9, "vCPU_hours": 0.39, "longest_run": "Our DFT code, revPBE+D3 single point with band energies (8 atoms, 245 k-points, bands at 336 k-points): 48 s on 16 vCPUs (Intel Xeon)"}, {"method": "rVV10", "program": "VASP 6.6.1", "values": {"volume": 25.9, "a": 5.903, "c": 11.89}, "minus_measured": {"volume": 1.6, "a": 0.119, "c": 0.269}, "volume_above_measured_percent": 6.6}, {"method": "vdW-DF-cx", "program": "VASP 6.6.1", "values": {"volume": 24.45, "a": 5.791, "c": 11.663}, "minus_measured": {"volume": 0.15, "a": 0.007, "c": 0.042}, "volume_above_measured_percent": 0.6}, {"method": "vdW-DF2", "program": "VASP 6.6.1", "values": {"volume": 27.97, "a": 6.056, "c": 12.202}, "minus_measured": {"volume": 3.67, "a": 0.272, "c": 0.581}, "volume_above_measured_percent": 15.1}, {"method": "vdW-DF3-opt2", "program": "VASP 6.6.1", "values": {"volume": 24.82, "a": 5.821, "c": 11.721}, "minus_measured": {"volume": 0.52, "a": 0.037, "c": 0.1}, "volume_above_measured_percent": 2.2}], "meta-GGAs": [{"method": "LAK", "program": "VASP 6.6.1", "values": {"volume": 25.93, "a": 5.914, "c": 11.863}, "minus_measured": {"volume": 1.63, "a": 0.13, "c": 0.242}, "volume_above_measured_percent": 6.7}, {"method": "MS2", "program": "VASP 6.6.1", "values": {"volume": 24.37, "a": 5.788, "c": 11.64}, "minus_measured": {"volume": 0.07, "a": 0.004, "c": 0.019}, "volume_above_measured_percent": 0.3}, {"method": "revTPSS", "program": "VASP 6.6.1", "values": {"volume": 24.52, "a": 5.797, "c": 11.677}, "minus_measured": {"volume": 0.22, "a": 0.013, "c": 0.056}, "volume_above_measured_percent": 0.9}, {"method": "r²SCAN", "program": "our DFT code", "values": {"volume": 24.57, "a": 5.803, "c": 11.672}, "minus_measured": {"volume": 0.27, "a": 0.019, "c": 0.051}, "volume_above_measured_percent": 1.1, "vCPU_hours": 0.51, "longest_run": "Our DFT code, r²SCAN single point (8 atoms, 200 k-points, spin-polarised, light settings): 2.1 min on 4 vCPUs (Intel Xeon)"}, {"method": "r²SCAN", "program": "VASP 6.6.1", "values": {"volume": 24.53, "a": 5.8, "c": 11.665}, "minus_measured": {"volume": 0.23, "a": 0.016, "c": 0.044}, "volume_above_measured_percent": 0.9}, {"method": "r²SCAN", "program": "ABINIT 10.8.3", "values": {"volume": 24.59, "a": 5.807, "c": 11.667}, "minus_measured": {"volume": 0.29, "a": 0.023, "c": 0.046}, "volume_above_measured_percent": 1.2}, {"method": "r²SCAN+D3", "program": "our DFT code", "values": {"volume": 24.16, "a": 5.771, "c": 11.609}, "minus_measured": {"volume": -0.14, "a": -0.013, "c": -0.012}, "volume_above_measured_percent": -0.6, "vCPU_hours": 0.3, "longest_run": "Our DFT code, r²SCAN+D3 relaxation (8 atoms, 200 k-points, 5 steps): 67 s on 4 vCPUs (Intel Xeon)"}, {"method": "r²SCAN+D4", "program": "our DFT code", "values": {"volume": 24.28, "a": 5.779, "c": 11.632}, "minus_measured": {"volume": -0.02, "a": -0.005, "c": 0.011}, "volume_above_measured_percent": -0.1, "vCPU_hours": 0.41, "longest_run": "Our DFT code, r²SCAN+D4 relaxation (8 atoms, 200 k-points, 4 steps): 2.2 min on 4 vCPUs (Intel Xeon)"}, {"method": "r²SCAN+rVV10", "program": "our DFT code", "values": {"volume": 24.21, "a": 5.773, "c": 11.622}, "minus_measured": {"volume": -0.09, "a": -0.011, "c": 0.001}, "volume_above_measured_percent": -0.4, "vCPU_hours": 0.73, "longest_run": "Our DFT code, r²SCAN+rVV10 relaxation (8 atoms, 200 k-points, 4 steps): 73 s on 16 vCPUs (Intel Xeon)"}, {"method": "SCAN", "program": "VASP 6.6.1", "values": {"volume": 24.4, "a": 5.791, "c": 11.639}, "minus_measured": {"volume": 0.1, "a": 0.007, "c": 0.018}, "volume_above_measured_percent": 0.4}], "hybrid functionals": [{"method": "B3LYP", "program": "our DFT code", "values": {"volume": 26.2, "a": 5.932, "c": 11.913}, "minus_measured": {"volume": 1.9, "a": 0.148, "c": 0.292}, "volume_above_measured_percent": 7.8, "vCPU_hours": 5.5, "longest_run": "Our DFT code, B3LYP relaxation (8 atoms, 75 k-points, 5 steps): 11 min on 16 vCPUs (Intel Xeon)"}, {"method": "HSE06", "program": "our DFT code", "values": {"volume": 24.88, "a": 5.827, "c": 11.725}, "minus_measured": {"volume": 0.58, "a": 0.043, "c": 0.104}, "volume_above_measured_percent": 2.4, "vCPU_hours": 4.7, "longest_run": "Our DFT code, HSE06 relaxation (8 atoms, 75 k-points, 4 steps): 6.4 min on 16 vCPUs (Intel Xeon)"}, {"method": "HSE06+D3", "program": "our DFT code", "values": {"volume": 23.75, "a": 5.735, "c": 11.556}, "minus_measured": {"volume": -0.55, "a": -0.049, "c": -0.065}, "volume_above_measured_percent": -2.2, "vCPU_hours": 3.3, "longest_run": "Our DFT code, HSE06+D3 single point (8 atoms, 75 k-points): 2.6 min on 16 vCPUs (Intel Xeon)"}, {"method": "HSEsol", "program": "our DFT code", "values": {"volume": 23.96, "a": 5.755, "c": 11.578}, "minus_measured": {"volume": -0.34, "a": -0.029, "c": -0.043}, "volume_above_measured_percent": -1.4, "vCPU_hours": 5.6, "longest_run": "Our DFT code, HSEsol relaxation (8 atoms, 75 k-points, 5 steps): 7.9 min on 16 vCPUs (Intel Xeon)"}, {"method": "PBE0", "program": "our DFT code", "values": {"volume": 24.81, "a": 5.822, "c": 11.715}, "minus_measured": {"volume": 0.51, "a": 0.038, "c": 0.094}, "volume_above_measured_percent": 2.1, "vCPU_hours": 4.1, "longest_run": "Our DFT code, PBE0 single point (8 atoms, 75 k-points, spin-polarised): 5.1 min on 16 vCPUs (Intel Xeon)"}, {"method": "r²SCAN0", "program": "our DFT code", "values": {"volume": 24.43, "a": 5.794, "c": 11.648}, "minus_measured": {"volume": 0.13, "a": 0.01, "c": 0.027}, "volume_above_measured_percent": 0.6, "vCPU_hours": 5.8, "longest_run": "Our DFT code, r²SCAN0 single point (8 atoms, 75 k-points, spin-polarised): 7.7 min on 16 vCPUs (Intel Xeon)"}, {"method": "r²SCANh", "program": "our DFT code", "values": {"volume": 24.48, "a": 5.795, "c": 11.662}, "minus_measured": {"volume": 0.18, "a": 0.011, "c": 0.041}, "volume_above_measured_percent": 0.7, "vCPU_hours": 7.9, "longest_run": "Our DFT code, r²SCANh single point (8 atoms, 75 k-points, spin-polarised): 10 min on 16 vCPUs (Intel Xeon)"}]}, "without_a_value": [{"methods": ["r²SCAN-L in VASP"], "why": "Our set-up doesn't run it."}, {"methods": ["OFR2 in VASP"], "why": "Our set-up doesn't run it."}]}